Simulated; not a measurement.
{"formula": "Ba3NiTa2O9", "space_group": "P-3m1", "property": "magnetic order and moments", "units": {}, "notes": ["A real order can be non-collinear, or repeat over a longer distance than any of the few arrangements that are calculated.", "A calculated order is given here only by its sort, so an antiferromagnetic one may have another pattern than the measured one.", "The measured volume is a single paper's, mostly at room temperature, and other papers' can differ from it by 1 or 2%.", "The starting structure is a measured one from the Crystallography Open Database, with 15 atoms in the primitive cell.", "The ground states with a U are in r²SCAN+U (U = 2.4 eV on Ni) and PBE+U (U = 6.2 eV on Ni).", "Each ground state has the lowest of a few collinear magnetic orders, which needn't be the real crystal's.", "A method without structure_from relaxed the crystal itself. Its time sums all of its runs on this crystal, with any search of magnetic orders. A method with structure_from starts from that ground state, whose runs its time leaves out, and so does one with relaxed_again_from, which then relaxes the crystal by its own method. Runs on elements and free atoms, which many crystals share, are mostly left out too. Machines differ, so like runs' times can differ severalfold. K-points are counted before symmetry."], "measured": [{"quantity": "magnetic order", "value": "antiferromagnetic", "conditions": "in a 120° pattern, at low temperature", "source": "Lee et al., Materials Research Bulletin, 2017"}], "calculated": {"the local density approximation": [{"method": "LDA, among collinear orders", "program": "dft", "values": {"magnetic order": "antiferromagnetic"}, "volume_above_measured_percent": -4.9, "vCPU_hours": 1.7, "longest_run": "LDA single point (30 atoms, 96 k-points, spin-polarised): 3.0 min on 16 vCPUs (Intel Xeon)"}], "GGAs": [{"method": "BLYP, among collinear orders", "program": "dft", "values": {"magnetic order": "antiferromagnetic"}, "volume_above_measured_percent": 6.2, "vCPU_hours": 1.2, "longest_run": "BLYP single point (30 atoms, 90 k-points, spin-polarised): 2.4 min on 16 vCPUs (AMD EPYC)"}, {"method": "PBE, among collinear orders", "program": "dft", "values": {"magnetic order": "antiferromagnetic"}, "volume_above_measured_percent": 2.3, "vCPU_hours": 1.2, "longest_run": "PBE single point (30 atoms, 90 k-points, spin-polarised): 1.8 min on 16 vCPUs (AMD EPYC)"}, {"method": "PBEsol, among collinear orders", "program": "dft", "values": {"magnetic order": "antiferromagnetic"}, "volume_above_measured_percent": -2.0, "vCPU_hours": 1.0, "longest_run": "PBEsol single point (30 atoms, 96 k-points, spin-polarised): 99 s on 16 vCPUs (AMD EPYC)"}, {"method": "revPBE, among collinear orders", "program": "dft", "values": {"magnetic order": "antiferromagnetic"}, "volume_above_measured_percent": 4.6, "vCPU_hours": 1.0, "longest_run": "revPBE single point (30 atoms, 90 k-points, spin-polarised): 94 s on 16 vCPUs (AMD EPYC)"}, {"method": "RPBE, among collinear orders", "program": "dft", "values": {"magnetic order": "antiferromagnetic"}, "volume_above_measured_percent": 5.5, "vCPU_hours": 1.4, "longest_run": "RPBE single point (30 atoms, 90 k-points, spin-polarised): 3.0 min on 16 vCPUs (AMD EPYC)"}], "GGAs with dispersion forces": [{"method": "PBE+D3, among collinear orders", "program": "dft", "values": {"magnetic order": "antiferromagnetic"}, "volume_above_measured_percent": 0.2, "vCPU_hours": 1.2, "longest_run": "PBE+D3 single point (30 atoms, 96 k-points, spin-polarised): 94 s on 16 vCPUs (AMD EPYC)"}, {"method": "revPBE+D3, among collinear orders", "program": "dft", "values": {"magnetic order": "antiferromagnetic"}, "volume_above_measured_percent": 0.6, "vCPU_hours": 1.2, "longest_run": "revPBE+D3 single point with band energies (30 atoms, 144 k-points, bands at 72 k-points, spin-polarised): 1.7 min on 16 vCPUs (AMD EPYC)"}], "meta-GGAs": [{"method": "r²SCAN+D3, among collinear orders", "program": "dft", "values": {"magnetic order": "antiferromagnetic"}, "volume_above_measured_percent": -0.7, "vCPU_hours": 0.71, "longest_run": "r²SCAN+D3 single point with band energies (30 atoms, 144 k-points, bands at 72 k-points, spin-polarised): 47 s on 16 vCPUs (AMD EPYC)"}, {"method": "r²SCAN+D4, among collinear orders", "program": "dft", "values": {"magnetic order": "antiferromagnetic"}, "volume_above_measured_percent": -0.4, "vCPU_hours": 0.73, "longest_run": "r²SCAN+D4 single point (30 atoms, 24 k-points, spin-polarised, light settings): 49 s on 4 vCPUs (Intel Xeon)"}, {"method": "r²SCAN+rVV10, among collinear orders", "program": "dft", "values": {"magnetic order": "antiferromagnetic"}, "volume_above_measured_percent": -0.9, "vCPU_hours": 1.3, "longest_run": "r²SCAN+rVV10 single point (30 atoms, 144 k-points, spin-polarised): 99 s on 16 vCPUs (Intel Xeon)"}, {"method": "r²SCAN, among collinear orders", "program": "dft", "values": {"magnetic order": "antiferromagnetic"}, "volume_above_measured_percent": 0.2, "vCPU_hours": 1.2, "longest_run": "r²SCAN single point with band energies (30 atoms, 144 k-points, bands at 72 k-points, spin-polarised): 2.2 min on 16 vCPUs (Intel Xeon)"}], "functionals with a Hubbard U": [{"method": "PBE+U, among collinear orders", "program": "dft", "values": {"magnetic order": "antiferromagnetic"}, "volume_above_measured_percent": 3.1, "vCPU_hours": 0.91, "longest_run": "PBE+U single point with band energies (30 atoms, 144 k-points, bands at 31 k-points, spin-polarised): 73 s on 16 vCPUs (AMD EPYC)"}, {"method": "r²SCAN+U, among collinear orders", "program": "dft", "values": {"magnetic order": "antiferromagnetic"}, "volume_above_measured_percent": 0.5, "vCPU_hours": 1.0, "longest_run": "r²SCAN+U single point (30 atoms, 144 k-points, spin-polarised): 61 s on 16 vCPUs (AMD EPYC)"}], "hybrid functionals": [{"method": "B3LYP, among a few collinear orders from r²SCAN's search", "program": "dft", "values": {"magnetic order": "antiferromagnetic"}, "volume_above_measured_percent": 3.4, "vCPU_hours": 4.4, "longest_run": "B3LYP single point (30 atoms, 18 k-points, spin-polarised): 4.6 min on 16 vCPUs (AMD EPYC)"}, {"method": "HSE06+D3, among a few collinear orders from r²SCAN's search", "program": "dft", "values": {"magnetic order": "antiferromagnetic"}, "volume_above_measured_percent": -2.7, "vCPU_hours": 6.5, "longest_run": "HSE06+D3 single point (30 atoms, 18 k-points, spin-polarised): 13 min on 16 vCPUs (Intel Xeon)"}, {"method": "HSE06, among a few collinear orders from r²SCAN's search", "program": "dft", "qualified_as": {"magnetic order": "undecided"}, "values": {"magnetic order": "antiferromagnetic"}, "volume_above_measured_percent": 0.1, "vCPU_hours": 4.4, "longest_run": "HSE06 single point (30 atoms, 18 k-points, spin-polarised): 4.2 min on 16 vCPUs (AMD EPYC)"}, {"method": "HSEsol, among a few collinear orders from r²SCAN's search", "program": "dft", "values": {"magnetic order": "antiferromagnetic"}, "volume_above_measured_percent": -2.7, "vCPU_hours": 13, "longest_run": "HSEsol relaxation (30 atoms, 18 k-points, spin-polarised, 7 steps): 21 min on 16 vCPUs (AMD EPYC)"}, {"method": "PBE0, among a few collinear orders from r²SCAN's search", "program": "dft", "qualified_as": {"magnetic order": "undecided"}, "values": {"magnetic order": "antiferromagnetic"}, "volume_above_measured_percent": 0.0, "vCPU_hours": 4.2, "longest_run": "PBE0 single point (30 atoms, 18 k-points, spin-polarised): 6.0 min on 16 vCPUs (Intel Xeon)"}, {"method": "r²SCAN0, among a few collinear orders from r²SCAN's search", "program": "dft", "qualified_as": {"magnetic order": "undecided"}, "values": {"magnetic order": "antiferromagnetic"}, "volume_above_measured_percent": -0.9, "vCPU_hours": 4.3, "longest_run": "r²SCAN0 single point (30 atoms, 18 k-points, spin-polarised): 6.0 min on 16 vCPUs (AMD EPYC)"}, {"method": "r²SCANh, among a few collinear orders from r²SCAN's search", "program": "dft", "values": {"magnetic order": "antiferromagnetic"}, "volume_above_measured_percent": -0.3, "vCPU_hours": 4.5, "longest_run": "r²SCANh single point (30 atoms, 18 k-points, spin-polarised): 4.7 min on 16 vCPUs (AMD EPYC)"}]}}